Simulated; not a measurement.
{"formula": "ZnSb", "space_group": "Pbca", "property": "sound and Debye temperature", "units": {"longitudinal speed of sound": "km/s", "transverse speed of sound": "km/s", "Debye temperature": "K"}, "notes": ["The starting structure is a measured one from the Crystallography Open Database, with 16 atoms in the primitive cell.", "A method without structure_from relaxed the crystal itself. Its time sums all of its runs on this crystal, with any search of magnetic orders. A method with structure_from starts from that ground state, whose runs its time leaves out, and so does one with relaxed_again_from, which then relaxes the crystal by its own method. Runs on elements and free atoms, which many crystals share, are mostly left out too. Machines differ, so like runs' times can differ severalfold. K-points are counted before symmetry."], "measured": [{"quantity": "longitudinal speed of sound", "value": 3.91, "conditions": "at room temperature, from ultrasonic elastic constants", "source": "assessed by Jund et al., arXiv:1207.1670, 2012"}, {"quantity": "transverse speed of sound", "value": 2.25, "conditions": "at room temperature, from ultrasonic elastic constants", "source": "assessed by Jund et al., arXiv:1207.1670, 2012"}, {"quantity": "Debye temperature", "value": 248, "conditions": "from heat capacity below 3 K, on a single crystal", "source": "Fischer et al., arXiv:1502.05901, 2015"}], "calculated": {"the local density approximation": [{"method": "LDA, from the elastic constants", "program": "our DFT code", "structure_from": "LDA", "calculation": "Christoffel's equation for sound", "values": {"longitudinal speed of sound": 4.0, "transverse speed of sound": 2.27, "Debye temperature": 263}, "minus_measured": {"longitudinal speed of sound": 0.09, "transverse speed of sound": 0.02, "Debye temperature": 15}, "vCPU_hours": 4.1, "longest_run": "Our DFT code, LDA relaxation in a fixed cell for the elastic constants (16 atoms, 891 k-points, 6 steps): 3.7 min on 16 vCPUs (AMD EPYC)"}], "GGAs": [{"method": "AM05, from the elastic constants", "program": "VASP 6.6.1", "structure_from": "AM05", "calculation": "Christoffel's equation for sound", "values": {"longitudinal speed of sound": 3.83, "transverse speed of sound": 2.2, "Debye temperature": 252}, "minus_measured": {"longitudinal speed of sound": -0.08, "transverse speed of sound": -0.05, "Debye temperature": 4}}, {"method": "BLYP, from the elastic constants", "program": "our DFT code", "structure_from": "BLYP", "calculation": "Christoffel's equation for sound", "values": {"longitudinal speed of sound": 3.43, "transverse speed of sound": 2.04, "Debye temperature": 222}, "minus_measured": {"longitudinal speed of sound": -0.48, "transverse speed of sound": -0.21, "Debye temperature": -26}, "vCPU_hours": 4.7, "longest_run": "Our DFT code, BLYP relaxation in a fixed cell for the elastic constants (16 atoms, 792 k-points, 5 steps): 5.0 min on 16 vCPUs (AMD EPYC)"}, {"method": "PBE, from the elastic constants", "program": "our DFT code", "structure_from": "PBE", "calculation": "Christoffel's equation for sound", "values": {"longitudinal speed of sound": 3.72, "transverse speed of sound": 2.14, "Debye temperature": 241}, "minus_measured": {"longitudinal speed of sound": -0.19, "transverse speed of sound": -0.11, "Debye temperature": -7}, "vCPU_hours": 5.3, "longest_run": "Our DFT code, PBE relaxation in a fixed cell for the elastic constants (16 atoms, 891 k-points, 6 steps): 5.7 min on 16 vCPUs (Intel Xeon)"}, {"method": "PBEsol, from the elastic constants", "program": "our DFT code", "structure_from": "PBEsol", "calculation": "Christoffel's equation for sound", "values": {"longitudinal speed of sound": 3.89, "transverse speed of sound": 2.2, "Debye temperature": 253}, "minus_measured": {"longitudinal speed of sound": -0.02, "transverse speed of sound": -0.05, "Debye temperature": 5}, "vCPU_hours": 4.9, "longest_run": "Our DFT code, PBEsol relaxation in a fixed cell for the elastic constants (16 atoms, 891 k-points, 6 steps): 4.4 min on 16 vCPUs (AMD EPYC)"}, {"method": "revPBE, from the elastic constants", "program": "our DFT code", "structure_from": "revPBE", "calculation": "Christoffel's equation for sound", "values": {"longitudinal speed of sound": 3.62, "transverse speed of sound": 2.11, "Debye temperature": 235}, "minus_measured": {"longitudinal speed of sound": -0.29, "transverse speed of sound": -0.14, "Debye temperature": -13}, "vCPU_hours": 4.1, "longest_run": "Our DFT code, revPBE relaxation in a fixed cell for the elastic constants (16 atoms, 792 k-points, 6 steps): 3.8 min on 16 vCPUs (AMD EPYC)"}, {"method": "RPBE, from the elastic constants", "program": "our DFT code", "structure_from": "RPBE", "calculation": "Christoffel's equation for sound", "values": {"longitudinal speed of sound": 3.58, "transverse speed of sound": 2.1, "Debye temperature": 232}, "minus_measured": {"longitudinal speed of sound": -0.33, "transverse speed of sound": -0.15, "Debye temperature": -16}, "vCPU_hours": 4.7, "longest_run": "Our DFT code, RPBE relaxation in a fixed cell for the elastic constants (16 atoms, 792 k-points, 6 steps): 4.3 min on 16 vCPUs (AMD EPYC)"}], "GGAs with dispersion forces": [{"method": "BEEF-vdW, from the elastic constants", "program": "VASP 6.6.1", "structure_from": "BEEF-vdW", "calculation": "Christoffel's equation for sound", "values": {"longitudinal speed of sound": 3.57, "transverse speed of sound": 2.09, "Debye temperature": 232}, "minus_measured": {"longitudinal speed of sound": -0.34, "transverse speed of sound": -0.16, "Debye temperature": -16}}, {"method": "optB86b-vdW, from the elastic constants", "program": "VASP 6.6.1", "structure_from": "optB86b-vdW", "calculation": "Christoffel's equation for sound", "values": {"longitudinal speed of sound": 3.78, "transverse speed of sound": 2.16, "Debye temperature": 244}, "minus_measured": {"longitudinal speed of sound": -0.13, "transverse speed of sound": -0.09, "Debye temperature": -4}}, {"method": "optB88-vdW, from the elastic constants", "program": "VASP 6.6.1", "structure_from": "optB88-vdW", "calculation": "Christoffel's equation for sound", "values": {"longitudinal speed of sound": 3.73, "transverse speed of sound": 2.14, "Debye temperature": 240}, "minus_measured": {"longitudinal speed of sound": -0.18, "transverse speed of sound": -0.11, "Debye temperature": -8}}, {"method": "PBE+D3, from the elastic constants", "program": "our DFT code", "structure_from": "PBE+D3", "calculation": "Christoffel's equation for sound", "values": {"longitudinal speed of sound": 3.85, "transverse speed of sound": 2.17, "Debye temperature": 248}, "minus_measured": {"longitudinal speed of sound": -0.06, "transverse speed of sound": -0.08, "Debye temperature": 0}, "vCPU_hours": 4.0, "longest_run": "Our DFT code, PBE+D3 relaxation in a fixed cell for the elastic constants (16 atoms, 891 k-points, 5 steps): 2.9 min on 16 vCPUs (AMD EPYC)"}, {"method": "rev-vdW-DF2, from the elastic constants", "program": "VASP 6.6.1", "structure_from": "rev-vdW-DF2", "calculation": "Christoffel's equation for sound", "values": {"longitudinal speed of sound": 3.73, "transverse speed of sound": 2.15, "Debye temperature": 243}, "minus_measured": {"longitudinal speed of sound": -0.18, "transverse speed of sound": -0.1, "Debye temperature": -5}}, {"method": "revPBE+D3, from the elastic constants", "program": "our DFT code", "structure_from": "revPBE+D3", "calculation": "Christoffel's equation for sound", "values": {"longitudinal speed of sound": 3.88, "transverse speed of sound": 2.15, "Debye temperature": 248}, "minus_measured": {"longitudinal speed of sound": -0.03, "transverse speed of sound": -0.1, "Debye temperature": 0}, "vCPU_hours": 4.0, "longest_run": "Our DFT code, revPBE+D3 relaxation in a fixed cell for the elastic constants (16 atoms, 891 k-points, 6 steps): 2.9 min on 16 vCPUs (AMD EPYC)"}, {"method": "rVV10, from the elastic constants", "program": "VASP 6.6.1", "structure_from": "rVV10", "calculation": "Christoffel's equation for sound", "values": {"longitudinal speed of sound": 3.68, "transverse speed of sound": 2.11, "Debye temperature": 235}, "minus_measured": {"longitudinal speed of sound": -0.23, "transverse speed of sound": -0.14, "Debye temperature": -13}}, {"method": "vdW-DF-cx, from the elastic constants", "program": "VASP 6.6.1", "structure_from": "vdW-DF-cx", "calculation": "Christoffel's equation for sound", "values": {"longitudinal speed of sound": 3.85, "transverse speed of sound": 2.17, "Debye temperature": 248}, "minus_measured": {"longitudinal speed of sound": -0.06, "transverse speed of sound": -0.08, "Debye temperature": 0}}, {"method": "vdW-DF2, from the elastic constants", "program": "VASP 6.6.1", "structure_from": "vdW-DF2", "calculation": "Christoffel's equation for sound", "values": {"longitudinal speed of sound": 2.96, "transverse speed of sound": 1.52, "Debye temperature": 160}, "minus_measured": {"longitudinal speed of sound": -0.95, "transverse speed of sound": -0.73, "Debye temperature": -88}, "notes_on_the_results": {"notes": ["Its relaxed structure has space group Pa-3."]}}, {"method": "vdW-DF3-opt2, from the elastic constants", "program": "VASP 6.6.1", "structure_from": "vdW-DF3-opt2", "calculation": "Christoffel's equation for sound", "values": {"longitudinal speed of sound": 3.77, "transverse speed of sound": 2.16, "Debye temperature": 244}, "minus_measured": {"longitudinal speed of sound": -0.14, "transverse speed of sound": -0.09, "Debye temperature": -4}}], "meta-GGAs": [{"method": "MS2, from the elastic constants", "program": "VASP 6.6.1", "structure_from": "MS2", "calculation": "Christoffel's equation for sound", "values": {"longitudinal speed of sound": 3.91, "transverse speed of sound": 2.2, "Debye temperature": 253}, "minus_measured": {"longitudinal speed of sound": 0.0, "transverse speed of sound": -0.05, "Debye temperature": 5}}, {"method": "OFR2, from the elastic constants", "program": "VASP 6.6.1", "structure_from": "OFR2", "calculation": "Christoffel's equation for sound", "values": {"longitudinal speed of sound": 3.98, "transverse speed of sound": 2.31, "Debye temperature": 264}, "minus_measured": {"longitudinal speed of sound": 0.07, "transverse speed of sound": 0.06, "Debye temperature": 16}}, {"method": "r²SCAN+D3, from the elastic constants", "program": "our DFT code", "structure_from": "r²SCAN+D3", "calculation": "Christoffel's equation for sound", "values": {"longitudinal speed of sound": 4.06, "transverse speed of sound": 2.36, "Debye temperature": 270}, "minus_measured": {"longitudinal speed of sound": 0.15, "transverse speed of sound": 0.11, "Debye temperature": 22}, "vCPU_hours": 3.0, "longest_run": "Our DFT code, r²SCAN+D3 relaxation in a fixed cell for the elastic constants (16 atoms, 160 k-points, 5 steps): 2.5 min on 16 vCPUs (Intel Xeon)"}, {"method": "r²SCAN+D4, from the elastic constants", "program": "our DFT code", "structure_from": "r²SCAN+D4", "calculation": "Christoffel's equation for sound", "values": {"longitudinal speed of sound": 4.05, "transverse speed of sound": 2.36, "Debye temperature": 269}, "minus_measured": {"longitudinal speed of sound": 0.14, "transverse speed of sound": 0.11, "Debye temperature": 21}, "vCPU_hours": 2.5, "longest_run": "Our DFT code, r²SCAN+D4 relaxation in a fixed cell for the elastic constants (16 atoms, 160 k-points, 6 steps): 2.3 min on 16 vCPUs (Intel Xeon)"}, {"method": "r²SCAN+rVV10, from the elastic constants", "program": "our DFT code", "structure_from": "r²SCAN+rVV10", "calculation": "Christoffel's equation for sound", "values": {"longitudinal speed of sound": 4.06, "transverse speed of sound": 2.36, "Debye temperature": 269}, "minus_measured": {"longitudinal speed of sound": 0.15, "transverse speed of sound": 0.11, "Debye temperature": 21}, "vCPU_hours": 2.6, "longest_run": "Our DFT code, r²SCAN+rVV10 relaxation in a fixed cell for the elastic constants (16 atoms, 160 k-points, 5 steps): 2.4 min on 16 vCPUs (Intel Xeon)"}, {"method": "r²SCAN, from the elastic constants", "program": "our DFT code", "structure_from": "r²SCAN", "calculation": "Christoffel's equation for sound", "values": {"longitudinal speed of sound": 4.01, "transverse speed of sound": 2.35, "Debye temperature": 266}, "minus_measured": {"longitudinal speed of sound": 0.1, "transverse speed of sound": 0.1, "Debye temperature": 18}, "vCPU_hours": 2.8, "longest_run": "Our DFT code, r²SCAN relaxation in a fixed cell for the elastic constants (16 atoms, 160 k-points, 5 steps): 2.0 min on 16 vCPUs (Intel Xeon)"}, {"method": "r²SCAN, from the elastic constants", "program": "VASP 6.6.1", "structure_from": "r²SCAN", "calculation": "Christoffel's equation for sound", "values": {"longitudinal speed of sound": 4.03, "transverse speed of sound": 2.35, "Debye temperature": 266}, "minus_measured": {"longitudinal speed of sound": 0.12, "transverse speed of sound": 0.1, "Debye temperature": 18}}, {"method": "SCAN, from the elastic constants", "program": "VASP 6.6.1", "structure_from": "SCAN", "calculation": "Christoffel's equation for sound", "values": {"longitudinal speed of sound": 3.94, "transverse speed of sound": 2.27, "Debye temperature": 259}, "minus_measured": {"longitudinal speed of sound": 0.03, "transverse speed of sound": 0.02, "Debye temperature": 11}}], "hybrid functionals": [{"method": "B3LYP, from the polycrystal's moduli", "program": "our DFT code", "structure_from": "B3LYP", "calculation": "small strains in a hybrid", "notes": ["Our DFT code strained the relaxed crystal in B3LYP. Its stresses are corrected for a coarse k-mesh by runs of r²SCAN."], "values": {"Debye temperature": 248}, "minus_measured": {"Debye temperature": 0}, "vCPU_hours": 10, "longest_run": "Our DFT code, B3LYP relaxation in a fixed cell for the elastic constants (16 atoms, 12 k-points, 4 steps): 6.1 min on 16 vCPUs (Intel Xeon)"}, {"method": "HSE06+D3, from the polycrystal's moduli", "program": "our DFT code", "structure_from": "HSE06+D3", "calculation": "small strains in HSE06", "notes": ["Our DFT code strained the relaxed crystal in HSE06+D3. Its stresses are corrected for a coarse k-mesh by runs of r²SCAN+rVV10."], "values": {"Debye temperature": 273}, "minus_measured": {"Debye temperature": 25}, "vCPU_hours": 14, "longest_run": "Our DFT code, HSE06+D3 relaxation in a fixed cell for the elastic constants (16 atoms, 16 k-points, 6 steps): 8.6 min on 16 vCPUs (AMD EPYC)"}, {"method": "HSE06, from the polycrystal's moduli", "program": "our DFT code", "structure_from": "HSE06", "calculation": "small strains in HSE06", "notes": ["Our DFT code strained the relaxed crystal in HSE06. Its stresses are corrected for a coarse k-mesh by runs of r²SCAN."], "values": {"Debye temperature": 263}, "minus_measured": {"Debye temperature": 15}, "vCPU_hours": 14, "longest_run": "Our DFT code, HSE06 relaxation in a fixed cell for the elastic constants (16 atoms, 16 k-points, 5 steps): 8.9 min on 16 vCPUs (Intel Xeon)"}, {"method": "HSEsol, from the polycrystal's moduli", "program": "our DFT code", "structure_from": "HSEsol", "calculation": "small strains in a hybrid", "notes": ["Our DFT code strained the relaxed crystal in HSEsol. Its stresses are corrected for a coarse k-mesh by runs of r²SCAN."], "values": {"Debye temperature": 272}, "minus_measured": {"Debye temperature": 24}, "vCPU_hours": 12, "longest_run": "Our DFT code, HSEsol relaxation in a fixed cell for the elastic constants (16 atoms, 16 k-points, 6 steps): 7.8 min on 16 vCPUs (AMD EPYC)"}, {"method": "PBE0, from the polycrystal's moduli", "program": "our DFT code", "structure_from": "PBE0", "calculation": "small strains in a hybrid", "notes": ["Our DFT code strained the relaxed crystal in PBE0. Its stresses are corrected for a coarse k-mesh by runs of r²SCAN."], "values": {"Debye temperature": 267}, "minus_measured": {"Debye temperature": 19}, "vCPU_hours": 13, "longest_run": "Our DFT code, PBE0 relaxation in a fixed cell for the elastic constants (16 atoms, 16 k-points, 7 steps): 8.4 min on 16 vCPUs (AMD EPYC)"}, {"method": "r²SCAN0, from the polycrystal's moduli", "program": "our DFT code", "structure_from": "r²SCAN0", "calculation": "small strains in a hybrid", "notes": ["Our DFT code strained the relaxed crystal in r²SCAN0. Its stresses are corrected for a coarse k-mesh by runs of r²SCAN."], "values": {"Debye temperature": 279}, "minus_measured": {"Debye temperature": 31}, "vCPU_hours": 17, "longest_run": "Our DFT code, r²SCAN0 relaxation in a fixed cell for the elastic constants (16 atoms, 16 k-points, 5 steps): 17 min on 16 vCPUs (Intel Xeon)"}, {"method": "r²SCANh, from the polycrystal's moduli", "program": "our DFT code", "structure_from": "r²SCANh", "calculation": "small strains in a hybrid", "notes": ["Our DFT code strained the relaxed crystal in r²SCANh. Its stresses are corrected for a coarse k-mesh by runs of r²SCAN."], "values": {"Debye temperature": 274}, "minus_measured": {"Debye temperature": 26}, "vCPU_hours": 12, "longest_run": "Our DFT code, r²SCANh relaxation in a fixed cell for the elastic constants (16 atoms, 16 k-points, 5 steps): 7.5 min on 16 vCPUs (AMD EPYC)"}]}, "without_a_value": [{"methods": ["Christoffel's equation for sound, on LAK in VASP"], "why": "It ran, and gave no value of this that we count. Its report says: Sound, from the elastic constants by VASP's LAK: not settled. Two cells with opposite strains lie on average 0.06 meV per atom lower than they would if their stress were linear in the strain, so the stresses give no reliable elastic constants. That happens where the atoms are about to shift off their places, and any strain of that kind tips them."}]}